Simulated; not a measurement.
{"formula": "AlSb", "space_group": "F-43m", "property": "formation and cohesive energy", "units": {"formation energy": "eV per atom", "cohesive energy": "eV per atom"}, "notes": ["A measured enthalpy of formation is usually for about 298 K, and from the elements in their standard states. It includes zero-point motion and the heat that the compound and its elements take up from 0 K, which a calculated formation energy leaves out.", "The measured volume is a single paper's, mostly at room temperature, and other papers' can differ from it by 1 or 2%.", "The starting structure is a measured one from the Crystallography Open Database, with 2 atoms in the primitive cell.", "A method without structure_from relaxed the crystal itself. Its time sums all of its runs on this crystal, with any search of magnetic orders. A method with structure_from starts from that ground state, whose runs its time leaves out, and so does one with relaxed_again_from, which then relaxes the crystal by its own method. Runs on elements and free atoms, which many crystals share, are mostly left out too. Machines differ, so like runs' times can differ severalfold. K-points are counted before symmetry."], "measured": [{"quantity": "enthalpy of formation", "value": -0.261, "conditions": "taken here to be of the form with space group F-43m", "source": "quoted by Glasser and Sheppard, Inorganic Chemistry, 2016"}, {"quantity": "cohesive energy", "value": 3.33, "conditions": "as an enthalpy, which we made from the first enthalpy of formation above and the elements' measured enthalpies of atomisation at 298 K", "source": "for the elements, Cox et al., CODATA Key Values for Thermodynamics, 1989; Li, A Compendium of Geochemistry, 2000, Table I-2, mostly from the NBS tables of 1982", "remark": "Vibrations, and the free atoms' spin–orbit coupling, usually put such a value below the cohesive energy that is calculated without them, most of all with light or with heavy elements."}], "calculated": {"learned potentials": [{"method": "MACE-MPA-0 (a learned potential that was trained on PBE), at its own relaxed structure and not DFT's", "program": "UPET 0.3.1; MACE 0.3.16; ASE 3.30", "values": {"formation energy": -0.168}, "minus_measured": {"formation energy": 0.093}, "vCPU_hours": 0.13, "longest_run": "The learned potentials MACE-MPA-0, PET-MAD, PET-OMat and PET-OMATPES, relaxation in each (4 atoms): 26 s on 4 vCPUs (AMD EPYC)", "time_is_shared_with": ["PET-MAD", "PET-OMATPES", "PET-OMat"]}, {"method": "PET-MAD (a learned potential that was trained on r²SCAN), at its own relaxed structure and not DFT's", "program": "UPET 0.3.1; MACE 0.3.16; ASE 3.30", "values": {"formation energy": -0.262}, "minus_measured": {"formation energy": -0.001}, "vCPU_hours": 0.13, "longest_run": "The learned potentials MACE-MPA-0, PET-MAD, PET-OMat and PET-OMATPES, relaxation in each (4 atoms): 26 s on 4 vCPUs (AMD EPYC)", "time_is_shared_with": ["PET-OMATPES", "PET-OMat", "MACE-MPA-0"]}, {"method": "PET-OMat (a learned potential that was trained on PBE), at its own relaxed structure and not DFT's", "program": "UPET 0.3.1; MACE 0.3.16; ASE 3.30", "values": {"formation energy": -0.147}, "minus_measured": {"formation energy": 0.114}, "vCPU_hours": 0.13, "longest_run": "The learned potentials MACE-MPA-0, PET-MAD, PET-OMat and PET-OMATPES, relaxation in each (4 atoms): 26 s on 4 vCPUs (AMD EPYC)", "time_is_shared_with": ["PET-MAD", "PET-OMATPES", "MACE-MPA-0"]}, {"method": "PET-OMATPES (a learned potential that was trained on r²SCAN), at its own relaxed structure and not DFT's", "program": "UPET 0.3.1; MACE 0.3.16; ASE 3.30", "values": {"formation energy": -0.26}, "minus_measured": {"formation energy": 0.001}, "vCPU_hours": 0.13, "longest_run": "The learned potentials MACE-MPA-0, PET-MAD, PET-OMat and PET-OMATPES, relaxation in each (4 atoms): 26 s on 4 vCPUs (AMD EPYC)", "time_is_shared_with": ["PET-MAD", "PET-OMat", "MACE-MPA-0"]}], "the local density approximation": [{"method": "LDA", "program": "our DFT code", "notes": ["Its PAW files were made for PBE, and in tests two programs' LDA formation energies typically differed by 0.01 eV per atom, and by 0.02 in oxides."], "values": {"formation energy": -0.15}, "minus_measured": {"formation energy": 0.111}, "volume_above_measured_percent": -1.3, "vCPU_hours": 0.011, "longest_run": "Our DFT code, LDA relaxation (2 atoms, 6×6×6 k-mesh, 4 steps): 3 s on 4 vCPUs (Intel Xeon)"}], "GGAs": [{"method": "AM05", "program": "VASP 6.6.1", "values": {"formation energy": -0.087}, "minus_measured": {"formation energy": 0.174}, "volume_above_measured_percent": 1.8}, {"method": "BLYP", "program": "our DFT code", "values": {"formation energy": -0.387}, "minus_measured": {"formation energy": -0.126}, "volume_above_measured_percent": 9.1, "vCPU_hours": 0.013, "longest_run": "Our DFT code, BLYP relaxation (2 atoms, 6×6×6 k-mesh, 5 steps): 3 s on 4 vCPUs (Intel Xeon)"}, {"method": "PBE", "program": "VASP 6.6.1", "values": {"formation energy": -0.17}, "minus_measured": {"formation energy": 0.091}, "volume_above_measured_percent": 4.5}, {"method": "PBE", "program": "our DFT code", "values": {"formation energy": -0.172}, "minus_measured": {"formation energy": 0.089}, "volume_above_measured_percent": 4.5, "vCPU_hours": 0.013, "longest_run": "Our DFT code, PBE relaxation (2 atoms, 6×6×6 k-mesh, 4 steps): 3 s on 4 vCPUs (Intel Xeon)"}, {"method": "PBEsol", "program": "our DFT code", "values": {"formation energy": -0.12}, "minus_measured": {"formation energy": 0.141}, "volume_above_measured_percent": 1.1, "vCPU_hours": 0.0089, "longest_run": "Our DFT code, PBEsol single point (2 atoms, 6×6×6 k-mesh, spin-polarised): 2 s on 4 vCPUs (Intel Xeon)"}, {"method": "PBEsol", "program": "VASP 6.6.1", "values": {"formation energy": -0.116}, "minus_measured": {"formation energy": 0.145}, "volume_above_measured_percent": 1.2}, {"method": "revPBE", "program": "our DFT code", "values": {"formation energy": -0.188}, "minus_measured": {"formation energy": 0.073}, "volume_above_measured_percent": 6.4, "vCPU_hours": 0.0089, "longest_run": "Our DFT code, revPBE relaxation (2 atoms, 6×6×6 k-mesh, 5 steps): 3 s on 4 vCPUs (Intel Xeon)"}, {"method": "RPBE", "program": "our DFT code", "values": {"formation energy": -0.195}, "minus_measured": {"formation energy": 0.066}, "volume_above_measured_percent": 7.1, "vCPU_hours": 0.01, "longest_run": "Our DFT code, RPBE relaxation (2 atoms, 6×6×6 k-mesh, 5 steps): 3 s on 4 vCPUs (Intel Xeon)"}], "GGAs with dispersion forces": [{"method": "BEEF-vdW", "program": "VASP 6.6.1", "values": {"formation energy": -0.168}, "minus_measured": {"formation energy": 0.093}, "volume_above_measured_percent": 6.0}, {"method": "optB86b-vdW", "program": "VASP 6.6.1", "values": {"formation energy": -0.173}, "minus_measured": {"formation energy": 0.088}, "volume_above_measured_percent": 2.6}, {"method": "optB88-vdW", "program": "VASP 6.6.1", "values": {"formation energy": -0.256}, "minus_measured": {"formation energy": 0.005}, "volume_above_measured_percent": 4.0}, {"method": "PBE+D3", "program": "our DFT code", "values": {"formation energy": -0.084}, "minus_measured": {"formation energy": 0.177}, "volume_above_measured_percent": 0.7, "vCPU_hours": 0.0089, "longest_run": "Our DFT code, PBE+D3 single point (2 atoms, 6×6×6 k-mesh, spin-polarised): 2 s on 4 vCPUs (Intel Xeon)"}, {"method": "rev-vdW-DF2", "program": "VASP 6.6.1", "values": {"formation energy": -0.183}, "minus_measured": {"formation energy": 0.078}, "volume_above_measured_percent": 3.0}, {"method": "revPBE+D3", "program": "our DFT code", "values": {"formation energy": -0.016}, "minus_measured": {"formation energy": 0.245}, "volume_above_measured_percent": -0.8, "vCPU_hours": 0.011, "longest_run": "Our DFT code, revPBE+D3 relaxation (2 atoms, 6×6×6 k-mesh, 5 steps): 3 s on 4 vCPUs (Intel Xeon)"}, {"method": "rVV10", "program": "VASP 6.6.1", "values": {"formation energy": -0.177}, "minus_measured": {"formation energy": 0.084}, "volume_above_measured_percent": 5.7}, {"method": "vdW-DF-cx", "program": "VASP 6.6.1", "values": {"formation energy": -0.136}, "minus_measured": {"formation energy": 0.125}, "volume_above_measured_percent": 1.8}, {"method": "vdW-DF2", "program": "VASP 6.6.1", "values": {"formation energy": -0.355}, "minus_measured": {"formation energy": -0.094}, "volume_above_measured_percent": 10.9}, {"method": "vdW-DF3-opt2", "program": "VASP 6.6.1", "values": {"formation energy": -0.176}, "minus_measured": {"formation energy": 0.085}, "volume_above_measured_percent": 2.5}, {"method": "BEEF-vdW, with its ensemble's spread", "program": "VASP 6.6.1", "relaxed_again_from": "r²SCAN+rVV10", "uncertainty_of_the_calculation": {"formation energy": 0.18}, "values": {"formation energy": -0.168}, "minus_measured": {"formation energy": 0.093}}], "meta-GGAs": [{"method": "LAK", "program": "VASP 6.6.1", "values": {"formation energy": -0.245}, "minus_measured": {"formation energy": 0.016}, "volume_above_measured_percent": 6.8}, {"method": "MS2", "program": "VASP 6.6.1", "values": {"formation energy": -0.235}, "minus_measured": {"formation energy": 0.026}, "volume_above_measured_percent": 2.0}, {"method": "OFR2", "program": "VASP 6.6.1", "notes": ["In our tests this functional took one or more elements, which it isn't run on, to energies that seem too low by over 0.1 eV per atom. A compound could do the same."], "values": {"formation energy": -0.224}, "minus_measured": {"formation energy": 0.037}, "volume_above_measured_percent": 0.4}, {"method": "revTPSS", "program": "VASP 6.6.1", "notes": ["In our tests this functional took one or more elements, which it isn't run on, to energies that seem too low by over 0.1 eV per atom. A compound could do the same."], "values": {"formation energy": -0.103}, "minus_measured": {"formation energy": 0.158}, "volume_above_measured_percent": 1.9}, {"method": "r²SCAN", "program": "our DFT code", "values": {"formation energy": -0.27, "cohesive energy": 3.34}, "minus_measured": {"formation energy": -0.009, "cohesive energy": 0.01}, "volume_above_measured_percent": 2.1, "vCPU_hours": 0.014, "longest_run": "Our DFT code, r²SCAN relaxation (2 atoms, 6×6×6 k-mesh, 4 steps): 4 s on 4 vCPUs (Intel Xeon)"}, {"method": "r²SCAN", "program": "VASP 6.6.1", "values": {"formation energy": -0.264, "cohesive energy": 3.33}, "minus_measured": {"formation energy": -0.003, "cohesive energy": 0.0}, "volume_above_measured_percent": 2.1}, {"method": "r²SCAN", "program": "ABINIT 10.8.3", "values": {"formation energy": -0.277}, "minus_measured": {"formation energy": -0.016}, "volume_above_measured_percent": 2.0}, {"method": "r²SCAN+D3", "program": "our DFT code", "values": {"formation energy": -0.231}, "minus_measured": {"formation energy": 0.03}, "volume_above_measured_percent": 0.7, "vCPU_hours": 0.014, "longest_run": "Our DFT code, r²SCAN+D3 relaxation (2 atoms, 6×6×6 k-mesh, 4 steps): 4 s on 4 vCPUs (Intel Xeon)"}, {"method": "r²SCAN+D4", "program": "our DFT code", "values": {"formation energy": -0.242}, "minus_measured": {"formation energy": 0.019}, "volume_above_measured_percent": 1.1, "vCPU_hours": 0.012, "longest_run": "Our DFT code, r²SCAN+D4 relaxation (2 atoms, 6×6×6 k-mesh, 4 steps): 4 s on 4 vCPUs (Intel Xeon)"}, {"method": "r²SCAN+rVV10", "program": "our DFT code", "values": {"formation energy": -0.238, "cohesive energy": 3.51}, "minus_measured": {"formation energy": 0.023, "cohesive energy": 0.18}, "volume_above_measured_percent": 1.2, "vCPU_hours": 0.028, "longest_run": "Our DFT code, r²SCAN+rVV10 single point (2 atoms, 6×6×6 k-mesh, spin-polarised): 6 s on 4 vCPUs (Intel Xeon)"}, {"method": "r²SCAN-L", "program": "VASP 6.6.1", "notes": ["In our tests this functional took one or more elements, which it isn't run on, to energies that seem too low by over 0.1 eV per atom. A compound could do the same."], "values": {"formation energy": -0.271}, "minus_measured": {"formation energy": -0.01}, "volume_above_measured_percent": 2.1}, {"method": "SCAN", "program": "VASP 6.6.1", "values": {"formation energy": -0.214}, "minus_measured": {"formation energy": 0.047}, "volume_above_measured_percent": 1.5}, {"method": "r²SCAN+rVV10, corrected for spin–orbit coupling", "program": "our DFT code", "structure_from": "r²SCAN+rVV10", "spin_orbit_shift_from": {"formation energy": "r²SCAN+rVV10+SOC in our DFT code", "cohesive energy": "r²SCAN+rVV10+SOC in our DFT code"}, "values": {"formation energy": -0.236}, "minus_measured": {"formation energy": 0.025}, "vCPU_hours": 0.029, "longest_run": "Our DFT code, r²SCAN+rVV10+SOC single point with band energies (2 atoms, 5×5×5 k-mesh, bands at 9 k-points): 14 s on 4 vCPUs (Intel Xeon)"}, {"method": "r²SCAN, corrected for spin–orbit coupling", "program": "our DFT code", "structure_from": "r²SCAN", "spin_orbit_shift_from": {"formation energy": "r²SCAN+SOC in our DFT code", "cohesive energy": "r²SCAN+SOC in our DFT code"}, "values": {"formation energy": -0.268}, "minus_measured": {"formation energy": -0.007}, "vCPU_hours": 0.0089, "longest_run": "Our DFT code, r²SCAN+SOC single point with band energies (2 atoms, 5×5×5 k-mesh, with a search for the band edges over many further k-points): 6 s on 4 vCPUs (Intel Xeon)"}], "hybrid functionals": [{"method": "HSE06", "program": "our DFT code", "values": {"formation energy": -0.289}, "minus_measured": {"formation energy": -0.028}, "volume_above_measured_percent": 1.8, "vCPU_hours": 0.32, "longest_run": "Our DFT code, HSE06 relaxation (2 atoms, 5×5×5 k-mesh, 4 steps): 57 s on 16 vCPUs (Intel Xeon)"}, {"method": "HSE06+D3", "program": "our DFT code", "values": {"formation energy": -0.179}, "minus_measured": {"formation energy": 0.082}, "volume_above_measured_percent": -2.3, "vCPU_hours": 0.38, "longest_run": "Our DFT code, HSE06+D3 relaxation (2 atoms, 5×5×5 k-mesh, 4 steps): 56 s on 16 vCPUs (Intel Xeon)"}, {"method": "HSEsol", "program": "our DFT code", "values": {"formation energy": -0.262}, "minus_measured": {"formation energy": -0.001}, "volume_above_measured_percent": -0.2, "vCPU_hours": 0.092, "longest_run": "Our DFT code, HSEsol relaxation (2 atoms, 5×5×5 k-mesh, 4 steps): 11 s on 16 vCPUs (Intel Xeon)"}, {"method": "PBE0", "program": "our DFT code", "values": {"formation energy": -0.311}, "minus_measured": {"formation energy": -0.05}, "volume_above_measured_percent": 1.6, "vCPU_hours": 0.19, "longest_run": "Our DFT code, PBE0 relaxation (2 atoms, 5×5×5 k-mesh, 4 steps): 31 s on 16 vCPUs (Intel Xeon)"}, {"method": "r²SCAN0", "program": "our DFT code", "values": {"formation energy": -0.364}, "minus_measured": {"formation energy": -0.103}, "volume_above_measured_percent": 0.5, "vCPU_hours": 0.097, "longest_run": "Our DFT code, r²SCAN0 relaxation (2 atoms, 5×5×5 k-mesh, 4 steps): 12 s on 16 vCPUs (Intel Xeon)"}, {"method": "r²SCANh", "program": "our DFT code", "values": {"formation energy": -0.307}, "minus_measured": {"formation energy": -0.046}, "volume_above_measured_percent": 1.5, "vCPU_hours": 0.087, "longest_run": "Our DFT code, r²SCANh relaxation (2 atoms, 5×5×5 k-mesh, 4 steps): 11 s on 16 vCPUs (Intel Xeon)"}, {"method": "HSE06, corrected for spin–orbit coupling", "program": "our DFT code", "structure_from": "HSE06", "spin_orbit_shift_from": {"formation energy": "r²SCAN+SOC in our DFT code"}, "values": {"formation energy": -0.287}, "minus_measured": {"formation energy": -0.026}, "vCPU_hours": 0.048, "longest_run": "Our DFT code, r²SCAN+SOC single point with band energies (2 atoms, 5×5×5 k-mesh, with a search for the band edges over many further k-points): 9 s on 4 vCPUs (Intel Xeon)"}], "the RPA": [{"method": "RPA", "program": "VASP 6.6.1", "structure_from": "r²SCAN+rVV10", "uncertainty_of_the_calculation": {"formation energy": 0.03, "cohesive energy": 0.06}, "notes": ["The RPA's orbitals, r²SCAN's and not PBEsol's, were chosen here partly because they matched measured energies and volumes slightly better, in tests that may have included this crystal."], "values": {"formation energy": -0.32, "cohesive energy": 3.3}, "minus_measured": {"formation energy": -0.06, "cohesive energy": -0.03}}], "quantum Monte Carlo and coupled clusters": [{"method": "AFQMC", "program": "Our DFT code; VASP 6.6.1", "structure_from": "r²SCAN+rVV10", "uncertainty_of_the_calculation": {"cohesive energy": 0.1}, "notes": ["Our DFT code calculated the energy by auxiliary-field quantum Monte Carlo (AFQMC) for the structure that r²SCAN+rVV10 relaxed, in a supercell of 8 atoms at one k-point, with a basis made from PBEsol's orbitals. VASP carried it to the infinite crystal by the random-phase approximation (RPA) on Hartree–Fock orbitals."], "values": {"cohesive energy": 3.49}, "minus_measured": {"cohesive energy": 0.16}}, {"method": "diffusion Monte Carlo", "program": "QMCPACK 4.4.0; Quantum ESPRESSO 7.5", "structure_from": "r²SCAN+rVV10", "uncertainty_of_the_calculation": {"cohesive energy": 0.07}, "values": {"cohesive energy": 3.36}, "minus_measured": {"cohesive energy": 0.03}, "notes_on_the_results": {"notes": ["The walks' statistics alone give an error of 0.012. In our tests this set-up bound four binary compounds of Mg or Al too weakly, by 0.05 to 0.12 eV per atom, so the cohesive energy of AlSb may be too low by about that much."]}}]}, "without_a_value": [{"methods": ["B3LYP in our DFT code"], "why": "It ran, and gave no value of this that we count. Its report says: Elemental Sb couldn't be calculated in B3LYP, so there is no formation energy."}, {"methods": ["HSE06 in VASP"], "why": "It gave no result. The electrons did not reach self-consistency."}]}